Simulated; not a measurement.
{"formula": "ZnTe", "space_group": "F-43m", "property": "cell", "units": {"volume": "Å³ per atom", "a": "Å"}, "notes": ["The measured volume is a single paper's, mostly at room temperature, and other papers' can differ from it by 1 or 2%.", "A calculated cell leaves out zero-point and thermal expansion, unless its method names them.", "The starting structure is a measured one from the Crystallography Open Database, with 2 atoms in the primitive cell.", "A method without structure_from relaxed the crystal itself. Its time sums all of its runs on this crystal, with any search of magnetic orders. A method with structure_from starts from that ground state, whose runs its time leaves out, and so does one with relaxed_again_from, which then relaxes the crystal by its own method. Runs on elements and free atoms, which many crystals share, are mostly left out too. Machines differ, so like runs' times can differ severalfold. K-points are counted before symmetry."], "measured": [{"quantity": "volume", "value": 28.22, "conditions": "at an unlisted temperature", "source": "Juza et al., Zeitschrift für anorganische und allgemeine Chemie 285, 61, 1956; COD 1540181"}, {"quantity": "a", "value": 6.089, "conditions": "at an unlisted temperature", "source": "Juza et al., Zeitschrift für anorganische und allgemeine Chemie 285, 61, 1956; COD 1540181"}], "calculated": {"the local density approximation": [{"method": "LDA", "program": "our DFT code", "values": {"volume": 26.95, "a": 5.996}, "minus_measured": {"volume": -1.27, "a": -0.093}, "volume_above_measured_percent": -4.5, "vCPU_hours": 0.013, "longest_run": "Our DFT code, LDA single point (2 atoms, 9×9×9 k-mesh): 4 s on 4 vCPUs (Intel Xeon)"}], "GGAs": [{"method": "AM05", "program": "VASP 6.6.1", "values": {"volume": 28.29, "a": 6.094}, "minus_measured": {"volume": 0.07, "a": 0.005}, "volume_above_measured_percent": 0.3}, {"method": "BLYP", "program": "our DFT code", "values": {"volume": 31.48, "a": 6.315}, "minus_measured": {"volume": 3.26, "a": 0.226}, "volume_above_measured_percent": 11.5, "vCPU_hours": 0.02, "longest_run": "Our DFT code, BLYP relaxation (2 atoms, 6×6×6 k-mesh, 5 steps): 5 s on 4 vCPUs (Intel Xeon)"}, {"method": "PBE", "program": "VASP 6.6.1", "values": {"volume": 29.66, "a": 6.191}, "minus_measured": {"volume": 1.44, "a": 0.102}, "volume_above_measured_percent": 5.1}, {"method": "PBE", "program": "our DFT code", "values": {"volume": 29.52, "a": 6.181}, "minus_measured": {"volume": 1.3, "a": 0.092}, "volume_above_measured_percent": 4.6, "vCPU_hours": 0.012, "longest_run": "Our DFT code, PBE relaxation (2 atoms, 6×6×6 k-mesh, 4 steps): 4 s on 4 vCPUs (Intel Xeon)"}, {"method": "PBEsol", "program": "our DFT code", "values": {"volume": 27.92, "a": 6.068}, "minus_measured": {"volume": -0.3, "a": -0.021}, "volume_above_measured_percent": -1.0, "vCPU_hours": 0.0089, "longest_run": "Our DFT code, PBEsol relaxation (2 atoms, 6×6×6 k-mesh, 4 steps): 3 s on 4 vCPUs (Intel Xeon)"}, {"method": "PBEsol", "program": "VASP 6.6.1", "values": {"volume": 27.95, "a": 6.07}, "minus_measured": {"volume": -0.27, "a": -0.019}, "volume_above_measured_percent": -0.9}, {"method": "revPBE", "program": "our DFT code", "values": {"volume": 30.4, "a": 6.242}, "minus_measured": {"volume": 2.18, "a": 0.153}, "volume_above_measured_percent": 7.7, "vCPU_hours": 0.019, "longest_run": "Our DFT code, revPBE single point with band energies (2 atoms, 5×5×5 k-mesh, bands at 45 k-points): 6 s on 4 vCPUs (Intel Xeon)"}, {"method": "RPBE", "program": "our DFT code", "values": {"volume": 30.75, "a": 6.266}, "minus_measured": {"volume": 2.53, "a": 0.177}, "volume_above_measured_percent": 9.0, "vCPU_hours": 0.011, "longest_run": "Our DFT code, RPBE relaxation (2 atoms, 6×6×6 k-mesh, 5 steps): 4 s on 4 vCPUs (Intel Xeon)"}, {"method": "PBEsol, at 300 K with vibrations, on the crystal relaxed again in that", "program": "Our DFT code; the learned potential PET-OMAD; the learned potential PET-MAD; the learned potential PET-OMat", "relaxed_again_from": "r²SCAN+rVV10", "calculation": "quasi-harmonic phonons", "notes": ["Learned potentials only chose its wavevectors and screened its stability."], "values": {"volume": 28.16}, "details": {"volume": "and 27.92 without them"}, "minus_measured": {"volume": -0.06}, "vCPU_hours": 2.3, "longest_run": "Our DFT code, PBEsol single point (12 atoms, 84 k-points): 80 s on 4 vCPUs (Intel Xeon)"}], "GGAs with dispersion forces": [{"method": "BEEF-vdW", "program": "VASP 6.6.1", "values": {"volume": 30.24, "a": 6.231}, "minus_measured": {"volume": 2.02, "a": 0.142}, "volume_above_measured_percent": 7.2}, {"method": "optB86b-vdW", "program": "VASP 6.6.1", "values": {"volume": 28.79, "a": 6.13}, "minus_measured": {"volume": 0.57, "a": 0.041}, "volume_above_measured_percent": 2.0}, {"method": "optB88-vdW", "program": "VASP 6.6.1", "values": {"volume": 29.3, "a": 6.166}, "minus_measured": {"volume": 1.08, "a": 0.077}, "volume_above_measured_percent": 3.8}, {"method": "PBE+D3", "program": "our DFT code", "values": {"volume": 28.18, "a": 6.086}, "minus_measured": {"volume": -0.04, "a": -0.003}, "volume_above_measured_percent": -0.2, "vCPU_hours": 0.012, "longest_run": "Our DFT code, PBE+D3 relaxation (2 atoms, 6×6×6 k-mesh, 4 steps): 4 s on 4 vCPUs (Intel Xeon)"}, {"method": "rev-vdW-DF2", "program": "VASP 6.6.1", "values": {"volume": 28.92, "a": 6.139}, "minus_measured": {"volume": 0.7, "a": 0.05}, "volume_above_measured_percent": 2.5}, {"method": "revPBE+D3", "program": "our DFT code", "values": {"volume": 27.74, "a": 6.054}, "minus_measured": {"volume": -0.48, "a": -0.035}, "volume_above_measured_percent": -1.7, "vCPU_hours": 0.011, "longest_run": "Our DFT code, revPBE+D3 single point (2 atoms, 6×6×6 k-mesh, spin-polarised): 3 s on 4 vCPUs (Intel Xeon)"}, {"method": "rVV10", "program": "VASP 6.6.1", "values": {"volume": 29.87, "a": 6.205}, "minus_measured": {"volume": 1.65, "a": 0.116}, "volume_above_measured_percent": 5.8}, {"method": "vdW-DF-cx", "program": "VASP 6.6.1", "values": {"volume": 28.31, "a": 6.096}, "minus_measured": {"volume": 0.09, "a": 0.007}, "volume_above_measured_percent": 0.3}, {"method": "vdW-DF2", "program": "VASP 6.6.1", "values": {"volume": 32.21, "a": 6.364}, "minus_measured": {"volume": 3.99, "a": 0.275}, "volume_above_measured_percent": 14.1}, {"method": "vdW-DF3-opt2", "program": "VASP 6.6.1", "values": {"volume": 28.74, "a": 6.126}, "minus_measured": {"volume": 0.52, "a": 0.037}, "volume_above_measured_percent": 1.8}], "meta-GGAs": [{"method": "LAK", "program": "VASP 6.6.1", "values": {"volume": 30.12, "a": 6.223}, "minus_measured": {"volume": 1.9, "a": 0.134}, "volume_above_measured_percent": 6.8}, {"method": "MS2", "program": "VASP 6.6.1", "values": {"volume": 27.95, "a": 6.07}, "minus_measured": {"volume": -0.27, "a": -0.019}, "volume_above_measured_percent": -0.9}, {"method": "OFR2", "program": "VASP 6.6.1", "values": {"volume": 27.79, "a": 6.058}, "minus_measured": {"volume": -0.43, "a": -0.031}, "volume_above_measured_percent": -1.5}, {"method": "revTPSS", "program": "VASP 6.6.1", "values": {"volume": 28.51, "a": 6.11}, "minus_measured": {"volume": 0.29, "a": 0.021}, "volume_above_measured_percent": 1.0}, {"method": "r²SCAN", "program": "our DFT code", "values": {"volume": 28.6, "a": 6.116}, "minus_measured": {"volume": 0.38, "a": 0.027}, "volume_above_measured_percent": 1.3, "vCPU_hours": 0.017, "longest_run": "Our DFT code, r²SCAN single point (2 atoms, 6×6×6 k-mesh, spin-polarised): 4 s on 4 vCPUs (Intel Xeon)"}, {"method": "r²SCAN", "program": "VASP 6.6.1", "values": {"volume": 28.62, "a": 6.118}, "minus_measured": {"volume": 0.4, "a": 0.029}, "volume_above_measured_percent": 1.4}, {"method": "r²SCAN", "program": "ABINIT 10.8.3", "values": {"volume": 28.7, "a": 6.124}, "minus_measured": {"volume": 0.48, "a": 0.035}, "volume_above_measured_percent": 1.7}, {"method": "r²SCAN+D3", "program": "our DFT code", "values": {"volume": 28.07, "a": 6.078}, "minus_measured": {"volume": -0.15, "a": -0.011}, "volume_above_measured_percent": -0.5, "vCPU_hours": 0.024, "longest_run": "Our DFT code, r²SCAN+D3 single point with band energies (2 atoms, 6×6×6 k-mesh, bands at 45 k-points): 7 s on 4 vCPUs (Intel Xeon)"}, {"method": "r²SCAN+D4", "program": "our DFT code", "values": {"volume": 28.22, "a": 6.089}, "minus_measured": {"volume": 0.0, "a": 0.0}, "volume_above_measured_percent": 0.0, "vCPU_hours": 0.018, "longest_run": "Our DFT code, r²SCAN+D4 single point with band energies (2 atoms, 6×6×6 k-mesh, bands at 9 k-points): 5 s on 4 vCPUs (Intel Xeon)"}, {"method": "r²SCAN+rVV10", "program": "our DFT code", "values": {"volume": 28.13, "a": 6.082}, "minus_measured": {"volume": -0.09, "a": -0.007}, "volume_above_measured_percent": -0.3, "vCPU_hours": 0.04, "longest_run": "Our DFT code, r²SCAN+rVV10 single point (2 atoms, 6×6×6 k-mesh, spin-polarised): 8 s on 4 vCPUs (Intel Xeon)"}, {"method": "r²SCAN-L", "program": "VASP 6.6.1", "values": {"volume": 28.76, "a": 6.128}, "minus_measured": {"volume": 0.54, "a": 0.039}, "volume_above_measured_percent": 1.9}, {"method": "SCAN", "program": "VASP 6.6.1", "values": {"volume": 28.22, "a": 6.089}, "minus_measured": {"volume": 0.0, "a": 0.0}, "volume_above_measured_percent": 0.0}, {"method": "r²SCAN+rVV10, at 300 K with vibrations", "program": "Our DFT code; the learned potential PET-OMAD; the learned potential PET-MAD; the learned potential PET-OMat", "structure_from": "r²SCAN+rVV10", "calculation": "quasi-harmonic phonons", "notes": ["Learned potentials only chose its wavevectors and screened its stability."], "values": {"volume": 28.36}, "details": {"volume": "and 28.13 without them"}, "minus_measured": {"volume": 0.14}, "vCPU_hours": 20, "longest_run": "Our DFT code, r²SCAN+rVV10 single point (8 atoms, 112 k-points): 5.2 min on 4 vCPUs (Intel Xeon)"}], "hybrid functionals": [{"method": "B3LYP", "program": "our DFT code", "values": {"volume": 30.52, "a": 6.25}, "minus_measured": {"volume": 2.3, "a": 0.161}, "volume_above_measured_percent": 8.2, "vCPU_hours": 0.31, "longest_run": "Our DFT code, B3LYP relaxation (2 atoms, 5×5×5 k-mesh, 4 steps): 40 s on 16 vCPUs (Intel Xeon)"}, {"method": "HSE06", "program": "our DFT code", "values": {"volume": 29.07, "a": 6.15}, "minus_measured": {"volume": 0.85, "a": 0.061}, "volume_above_measured_percent": 3.0, "vCPU_hours": 0.14, "longest_run": "Our DFT code, HSE06 relaxation (2 atoms, 5×5×5 k-mesh, 4 steps): 13 s on 16 vCPUs (Intel Xeon)"}, {"method": "HSE06", "program": "VASP 6.6.1", "values": {"volume": 29.01, "a": 6.145}, "minus_measured": {"volume": 0.79, "a": 0.056}, "volume_above_measured_percent": 2.8}, {"method": "HSE06+D3", "program": "our DFT code", "values": {"volume": 27.6, "a": 6.044}, "minus_measured": {"volume": -0.62, "a": -0.045}, "volume_above_measured_percent": -2.2, "vCPU_hours": 0.55, "longest_run": "Our DFT code, HSE06+D3 relaxation (2 atoms, 5×5×5 k-mesh, 4 steps): 94 s on 16 vCPUs (Intel Xeon)"}, {"method": "HSEsol", "program": "our DFT code", "values": {"volume": 28.01, "a": 6.074}, "minus_measured": {"volume": -0.21, "a": -0.015}, "volume_above_measured_percent": -0.8, "vCPU_hours": 0.37, "longest_run": "Our DFT code, HSEsol single point with band energies (2 atoms, 6×6×6 k-mesh, bands at 3 k-points): 43 s on 16 vCPUs (Intel Xeon)"}, {"method": "PBE0", "program": "our DFT code", "values": {"volume": 28.97, "a": 6.143}, "minus_measured": {"volume": 0.75, "a": 0.054}, "volume_above_measured_percent": 2.7, "vCPU_hours": 0.28, "longest_run": "Our DFT code, PBE0 relaxation (2 atoms, 5×5×5 k-mesh, 4 steps): 52 s on 16 vCPUs (Intel Xeon)"}, {"method": "r²SCAN0", "program": "our DFT code", "values": {"volume": 28.5, "a": 6.109}, "minus_measured": {"volume": 0.28, "a": 0.02}, "volume_above_measured_percent": 1.0, "vCPU_hours": 0.11, "longest_run": "Our DFT code, r²SCAN0 relaxation (2 atoms, 5×5×5 k-mesh, 3 steps): 11 s on 16 vCPUs (Intel Xeon)"}, {"method": "r²SCANh", "program": "our DFT code", "values": {"volume": 28.6, "a": 6.116}, "minus_measured": {"volume": 0.38, "a": 0.027}, "volume_above_measured_percent": 1.3, "vCPU_hours": 0.17, "longest_run": "Our DFT code, r²SCANh relaxation (2 atoms, 5×5×5 k-mesh, 2 steps): 29 s on 16 vCPUs (Intel Xeon)"}], "quantum Monte Carlo and coupled clusters": [{"method": "AFQMC", "program": "Our DFT code; VASP 6.6.1", "structure_from": "r²SCAN+rVV10", "calculation": "AFQMC on the volume", "qualified_as": {"volume": "in a supercell of 8 atoms, carried to the infinite crystal by the RPA"}, "uncertainty_of_the_calculation": {"volume": 0.31}, "notes": ["Our DFT code calculated the energy by auxiliary-field quantum Monte Carlo (AFQMC) at 25.45, 28.13 and 31.09 Å³ per atom, in a supercell of 8 atoms at one k-point, with a basis made from PBEsol's orbitals. VASP carried it to the infinite crystal by the random-phase approximation (RPA) on Hartree–Fock orbitals."], "values": {"volume": 28.49}, "minus_measured": {"volume": 0.27}}]}}